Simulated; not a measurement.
{"formula": "KCu3S2", "space_group": "C2/m", "property": "cell", "units": {"volume": "Å³ per atom", "a": "Å", "b": "Å", "c": "Å", "β": "degrees"}, "notes": ["The measured volume is a single paper's, mostly at room temperature, and other papers' can differ from it by 1 or 2%.", "A calculated cell leaves out zero-point and thermal expansion, unless its method names them.", "The starting structure is a measured one from the Crystallography Open Database, with 12 atoms in the primitive cell.", "The measured cell has been carried to the calculated one's setting, which needn't be its paper's.", "A method without structure_from relaxed the crystal itself. Its time sums all of its runs on this crystal, with any search of magnetic orders. A method with structure_from starts from that ground state, whose runs its time leaves out, and so does one with relaxed_again_from, which then relaxes the crystal by its own method. Runs on elements and free atoms, which many crystals share, are mostly left out too. Machines differ, so like runs' times can differ severalfold. K-points are counted before symmetry."], "measured": [{"quantity": "volume", "value": 18.23, "conditions": "at an unlisted temperature", "source": "Zeitschrift für Naturforschung B 32, 11, 1977; COD 7221193"}, {"quantity": "a", "value": 14.773, "conditions": "at an unlisted temperature", "source": "Zeitschrift für Naturforschung B 32, 11, 1977; COD 7221193"}, {"quantity": "b", "value": 3.946, "conditions": "at an unlisted temperature", "source": "Zeitschrift für Naturforschung B 32, 11, 1977; COD 7221193"}, {"quantity": "c", "value": 8.182, "conditions": "at an unlisted temperature", "source": "Zeitschrift für Naturforschung B 32, 11, 1977; COD 7221193"}, {"quantity": "β", "value": 113.5, "conditions": "at an unlisted temperature", "source": "Zeitschrift für Naturforschung B 32, 11, 1977; COD 7221193"}], "calculated": {"the local density approximation": [{"method": "LDA", "program": "our DFT code", "values": {"volume": 16.39, "a": 14.171, "b": 3.772, "c": 7.995, "β": 113.04}, "minus_measured": {"volume": -1.84, "a": -0.602, "b": -0.174, "c": -0.187, "β": -0.46}, "volume_above_measured_percent": -10.1, "vCPU_hours": 0.14, "longest_run": "Our DFT code, LDA single point (12 atoms, 288 k-points): 24 s on 4 vCPUs (AMD EPYC)"}], "GGAs": [{"method": "AM05", "program": "VASP 6.6.1", "values": {"volume": 17.39, "a": 14.382, "b": 3.831, "c": 8.231, "β": 113.04}, "minus_measured": {"volume": -0.84, "a": -0.391, "b": -0.115, "c": 0.049, "β": -0.46}, "volume_above_measured_percent": -4.6}, {"method": "BLYP", "program": "our DFT code", "caution": "Some of these results are doubtful; see the notes after them.", "values": {"volume": 20.61, "a": 15.267, "b": 4.011, "c": 9.384, "β": 120.6}, "minus_measured": {"volume": 2.38, "a": 0.494, "b": 0.065, "c": 1.202, "β": 7.1}, "volume_above_measured_percent": 13.1, "vCPU_hours": 0.19, "longest_run": "Our DFT code, BLYP single point (12 atoms, 192 k-points): 21 s on 4 vCPUs (Intel Xeon)", "notes_on_the_results": {"notes": ["Its relaxation moved far from the starting structure, so its bonding may differ from the real crystal's."]}}, {"method": "PBE", "program": "VASP 6.6.1", "values": {"volume": 18.35, "a": 14.644, "b": 3.915, "c": 8.37, "β": 113.42}, "minus_measured": {"volume": 0.12, "a": -0.129, "b": -0.031, "c": 0.188, "β": -0.08}, "volume_above_measured_percent": 0.7}, {"method": "PBE", "program": "our DFT code", "values": {"volume": 18.34, "a": 14.64, "b": 3.913, "c": 8.374, "β": 113.42}, "minus_measured": {"volume": 0.11, "a": -0.133, "b": -0.033, "c": 0.192, "β": -0.08}, "volume_above_measured_percent": 0.6, "vCPU_hours": 0.17, "longest_run": "Our DFT code, PBE single point (12 atoms, 192 k-points): 18 s on 4 vCPUs (Intel Xeon)"}, {"method": "PBEsol", "program": "our DFT code", "values": {"volume": 17.18, "a": 14.352, "b": 3.823, "c": 8.164, "β": 113.04}, "minus_measured": {"volume": -1.05, "a": -0.421, "b": -0.123, "c": -0.018, "β": -0.46}, "volume_above_measured_percent": -5.7, "vCPU_hours": 0.12, "longest_run": "Our DFT code, PBEsol single point (12 atoms, 288 k-points): 19 s on 4 vCPUs (AMD EPYC)"}, {"method": "PBEsol", "program": "VASP 6.6.1", "values": {"volume": 17.17, "a": 14.357, "b": 3.825, "c": 8.154, "β": 113.08}, "minus_measured": {"volume": -1.06, "a": -0.416, "b": -0.121, "c": -0.028, "β": -0.42}, "volume_above_measured_percent": -5.8}, {"method": "revPBE", "program": "our DFT code", "values": {"volume": 19.15, "a": 14.811, "b": 3.962, "c": 8.548, "β": 113.62}, "minus_measured": {"volume": 0.92, "a": 0.038, "b": 0.016, "c": 0.366, "β": 0.12}, "volume_above_measured_percent": 5.1, "vCPU_hours": 0.14, "longest_run": "Our DFT code, revPBE single point (12 atoms, 192 k-points): 25 s on 4 vCPUs (AMD EPYC)"}, {"method": "RPBE", "program": "our DFT code", "values": {"volume": 19.42, "a": 14.878, "b": 3.981, "c": 8.603, "β": 113.81}, "minus_measured": {"volume": 1.19, "a": 0.105, "b": 0.035, "c": 0.421, "β": 0.31}, "volume_above_measured_percent": 6.6, "vCPU_hours": 0.19, "longest_run": "Our DFT code, RPBE single point (12 atoms, 200 k-points): 19 s on 4 vCPUs (Intel Xeon)"}], "GGAs with dispersion forces": [{"method": "BEEF-vdW", "program": "VASP 6.6.1", "values": {"volume": 18.91, "a": 14.817, "b": 3.965, "c": 8.444, "β": 113.81}, "minus_measured": {"volume": 0.68, "a": 0.044, "b": 0.019, "c": 0.262, "β": 0.31}, "volume_above_measured_percent": 3.7}, {"method": "optB86b-vdW", "program": "VASP 6.6.1", "values": {"volume": 17.59, "a": 14.51, "b": 3.874, "c": 8.179, "β": 113.29}, "minus_measured": {"volume": -0.64, "a": -0.263, "b": -0.072, "c": -0.003, "β": -0.21}, "volume_above_measured_percent": -3.5}, {"method": "optB88-vdW", "program": "VASP 6.6.1", "values": {"volume": 18.05, "a": 14.652, "b": 3.911, "c": 8.25, "β": 113.58}, "minus_measured": {"volume": -0.18, "a": -0.121, "b": -0.035, "c": 0.068, "β": 0.08}, "volume_above_measured_percent": -0.9}, {"method": "PBE+D3", "program": "our DFT code", "values": {"volume": 17.11, "a": 14.38, "b": 3.831, "c": 8.109, "β": 113.15}, "minus_measured": {"volume": -1.12, "a": -0.393, "b": -0.115, "c": -0.073, "β": -0.35}, "volume_above_measured_percent": -6.1, "vCPU_hours": 0.17, "longest_run": "Our DFT code, PBE+D3 single point (12 atoms, 288 k-points): 25 s on 4 vCPUs (AMD EPYC)"}, {"method": "rev-vdW-DF2", "program": "VASP 6.6.1", "values": {"volume": 17.73, "a": 14.547, "b": 3.883, "c": 8.207, "β": 113.4}, "minus_measured": {"volume": -0.5, "a": -0.226, "b": -0.063, "c": 0.025, "β": -0.1}, "volume_above_measured_percent": -2.7}, {"method": "revPBE+D3", "program": "our DFT code", "values": {"volume": 16.73, "a": 14.277, "b": 3.792, "c": 8.048, "β": 112.9}, "minus_measured": {"volume": -1.5, "a": -0.496, "b": -0.154, "c": -0.134, "β": -0.6}, "volume_above_measured_percent": -8.2, "vCPU_hours": 0.17, "longest_run": "Our DFT code, revPBE+D3 single point (12 atoms, 288 k-points): 28 s on 4 vCPUs (AMD EPYC)"}, {"method": "rVV10", "program": "VASP 6.6.1", "values": {"volume": 18.28, "a": 14.707, "b": 3.928, "c": 8.296, "β": 113.73}, "minus_measured": {"volume": 0.05, "a": -0.066, "b": -0.018, "c": 0.114, "β": 0.23}, "volume_above_measured_percent": 0.3}, {"method": "vdW-DF-cx", "program": "VASP 6.6.1", "values": {"volume": 17.36, "a": 14.429, "b": 3.847, "c": 8.154, "β": 113}, "minus_measured": {"volume": -0.87, "a": -0.344, "b": -0.099, "c": -0.028, "β": -0.5}, "volume_above_measured_percent": -4.8}, {"method": "vdW-DF2", "program": "VASP 6.6.1", "caution": "Some of these results are doubtful; see the notes after them.", "values": {"volume": 20.86, "a": 15.452, "b": 4.059, "c": 9.327, "β": 121.14}, "minus_measured": {"volume": 2.63, "a": 0.679, "b": 0.113, "c": 1.145, "β": 7.64}, "volume_above_measured_percent": 14.5, "notes_on_the_results": {"notes": ["Its relaxation moved far from the starting structure, so its bonding may differ from the real crystal's."]}}, {"method": "vdW-DF3-opt2", "program": "VASP 6.6.1", "values": {"volume": 17.58, "a": 14.516, "b": 3.874, "c": 8.175, "β": 113.38}, "minus_measured": {"volume": -0.65, "a": -0.257, "b": -0.072, "c": -0.007, "β": -0.12}, "volume_above_measured_percent": -3.5}], "meta-GGAs": [{"method": "LAK", "program": "VASP 6.6.1", "values": {"volume": 18.67, "a": 14.801, "b": 3.965, "c": 8.391, "β": 114.53}, "minus_measured": {"volume": 0.44, "a": 0.028, "b": 0.019, "c": 0.209, "β": 1.03}, "volume_above_measured_percent": 2.4}, {"method": "MS2", "program": "VASP 6.6.1", "values": {"volume": 17.49, "a": 14.38, "b": 3.839, "c": 8.243, "β": 112.73}, "minus_measured": {"volume": -0.74, "a": -0.393, "b": -0.107, "c": 0.061, "β": -0.77}, "volume_above_measured_percent": -4.0}, {"method": "revTPSS", "program": "VASP 6.6.1", "values": {"volume": 17.43, "a": 14.391, "b": 3.823, "c": 8.239, "β": 112.63}, "minus_measured": {"volume": -0.8, "a": -0.382, "b": -0.123, "c": 0.057, "β": -0.87}, "volume_above_measured_percent": -4.3}, {"method": "r²SCAN", "program": "our DFT code", "values": {"volume": 17.76, "a": 14.52, "b": 3.869, "c": 8.246, "β": 113.04}, "minus_measured": {"volume": -0.47, "a": -0.253, "b": -0.077, "c": 0.064, "β": -0.46}, "volume_above_measured_percent": -2.5, "vCPU_hours": 0.16, "longest_run": "Our DFT code, r²SCAN single point (12 atoms, 200 k-points): 28 s on 4 vCPUs (AMD EPYC)"}, {"method": "r²SCAN", "program": "VASP 6.6.1", "values": {"volume": 17.73, "a": 14.512, "b": 3.868, "c": 8.241, "β": 113.11}, "minus_measured": {"volume": -0.5, "a": -0.261, "b": -0.078, "c": 0.059, "β": -0.39}, "volume_above_measured_percent": -2.7}, {"method": "r²SCAN", "program": "ABINIT 10.8.3", "values": {"volume": 17.83, "a": 14.536, "b": 3.875, "c": 8.258, "β": 113.05}, "minus_measured": {"volume": -0.4, "a": -0.237, "b": -0.071, "c": 0.076, "β": -0.45}, "volume_above_measured_percent": -2.1}, {"method": "r²SCAN+D3", "program": "our DFT code", "values": {"volume": 17.2, "a": 14.402, "b": 3.835, "c": 8.122, "β": 113.03}, "minus_measured": {"volume": -1.03, "a": -0.371, "b": -0.111, "c": -0.06, "β": -0.47}, "volume_above_measured_percent": -5.6, "vCPU_hours": 0.23, "longest_run": "Our DFT code, r²SCAN+D3 single point (12 atoms, 200 k-points): 22 s on 4 vCPUs (AMD EPYC)"}, {"method": "r²SCAN+D4", "program": "our DFT code", "values": {"volume": 17.44, "a": 14.446, "b": 3.848, "c": 8.181, "β": 113.04}, "minus_measured": {"volume": -0.79, "a": -0.327, "b": -0.098, "c": -0.001, "β": -0.46}, "volume_above_measured_percent": -4.3, "vCPU_hours": 0.29, "longest_run": "Our DFT code, r²SCAN+D4 single point (12 atoms, 288 k-points): 22 s on 16 vCPUs (Intel Xeon)"}, {"method": "r²SCAN+rVV10", "program": "our DFT code", "values": {"volume": 17.37, "a": 14.439, "b": 3.845, "c": 8.159, "β": 113}, "minus_measured": {"volume": -0.86, "a": -0.334, "b": -0.101, "c": -0.023, "β": -0.5}, "volume_above_measured_percent": -4.7, "vCPU_hours": 0.22, "longest_run": "Our DFT code, r²SCAN+rVV10 single point (12 atoms, 48 k-points, spin-polarised): 14 s on 4 vCPUs (AMD EPYC)"}, {"method": "r²SCAN-L", "program": "VASP 6.6.1", "values": {"volume": 17.88, "a": 14.559, "b": 3.89, "c": 8.262, "β": 113.5}, "minus_measured": {"volume": -0.35, "a": -0.214, "b": -0.056, "c": 0.08, "β": 0.0}, "volume_above_measured_percent": -1.9}, {"method": "SCAN", "program": "VASP 6.6.1", "values": {"volume": 17.51, "a": 14.441, "b": 3.849, "c": 8.211, "β": 112.96}, "minus_measured": {"volume": -0.72, "a": -0.332, "b": -0.097, "c": 0.029, "β": -0.54}, "volume_above_measured_percent": -3.9}], "hybrid functionals": [{"method": "B3LYP", "program": "our DFT code", "caution": "Some of these results are doubtful; see the notes after them.", "values": {"volume": 20.72, "a": 15.355, "b": 4.048, "c": 9.351, "β": 121.16}, "minus_measured": {"volume": 2.49, "a": 0.582, "b": 0.102, "c": 1.169, "β": 7.66}, "volume_above_measured_percent": 13.7, "vCPU_hours": 2.8, "longest_run": "Our DFT code, B3LYP single point (12 atoms, 48 k-points, spin-polarised): 2.5 min on 16 vCPUs (AMD EPYC)", "notes_on_the_results": {"notes": ["Its relaxation moved far from the starting structure, so its bonding may differ from the real crystal's."]}}, {"method": "HSE06", "program": "our DFT code", "values": {"volume": 18.37, "a": 14.781, "b": 3.937, "c": 8.27, "β": 113.64}, "minus_measured": {"volume": 0.14, "a": 0.008, "b": -0.009, "c": 0.088, "β": 0.14}, "volume_above_measured_percent": 0.8, "vCPU_hours": 1.8, "longest_run": "Our DFT code, HSE06 single point (12 atoms, 48 k-points, spin-polarised): 2.1 min on 16 vCPUs (AMD EPYC)"}, {"method": "HSE06+D3", "program": "our DFT code", "values": {"volume": 16.83, "a": 14.452, "b": 3.836, "c": 7.951, "β": 113.6}, "minus_measured": {"volume": -1.4, "a": -0.321, "b": -0.11, "c": -0.231, "β": 0.1}, "volume_above_measured_percent": -7.6, "vCPU_hours": 2.0, "longest_run": "Our DFT code, HSE06+D3 single point (12 atoms, 48 k-points, spin-polarised): 2.4 min on 16 vCPUs (AMD EPYC)"}, {"method": "HSEsol", "program": "our DFT code", "values": {"volume": 17.51, "a": 14.566, "b": 3.869, "c": 8.131, "β": 113.5}, "minus_measured": {"volume": -0.72, "a": -0.207, "b": -0.077, "c": -0.051, "β": 0.0}, "volume_above_measured_percent": -3.9, "vCPU_hours": 4.4, "longest_run": "Our DFT code, HSEsol relaxation (12 atoms, 48 k-points, 6 steps): 4.7 min on 16 vCPUs (AMD EPYC)"}, {"method": "PBE0", "program": "our DFT code", "values": {"volume": 18.33, "a": 14.772, "b": 3.934, "c": 8.266, "β": 113.73}, "minus_measured": {"volume": 0.1, "a": -0.001, "b": -0.012, "c": 0.084, "β": 0.23}, "volume_above_measured_percent": 0.5, "vCPU_hours": 2.3, "longest_run": "Our DFT code, PBE0 single point (12 atoms, 48 k-points, spin-polarised): 2.6 min on 16 vCPUs (AMD EPYC)"}, {"method": "r²SCAN0", "program": "our DFT code", "values": {"volume": 18.03, "a": 14.735, "b": 3.915, "c": 8.179, "β": 113.45}, "minus_measured": {"volume": -0.2, "a": -0.038, "b": -0.031, "c": -0.003, "β": -0.05}, "volume_above_measured_percent": -1.0, "vCPU_hours": 2.6, "longest_run": "Our DFT code, r²SCAN0 single point (12 atoms, 48 k-points, spin-polarised): 3.2 min on 16 vCPUs (Intel Xeon)"}, {"method": "r²SCANh", "program": "our DFT code", "values": {"volume": 17.86, "a": 14.607, "b": 3.889, "c": 8.211, "β": 113.21}, "minus_measured": {"volume": -0.37, "a": -0.166, "b": -0.057, "c": 0.029, "β": -0.29}, "volume_above_measured_percent": -2.0, "vCPU_hours": 2.1, "longest_run": "Our DFT code, r²SCANh single point (12 atoms, 48 k-points, spin-polarised): 2.1 min on 16 vCPUs (AMD EPYC)"}]}, "without_a_value": [{"methods": ["OFR2 in VASP"], "why": "Our set-up doesn't run it."}]}